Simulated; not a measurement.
{"formula": "Ba2YInTe5", "space_group": "Cmc2_1", "property": "cell", "units": {"volume": "Å³ per atom", "a": "Å", "b": "Å", "c": "Å"}, "notes": ["The measured volume is a single paper's, mostly at room temperature, and other papers' can differ from it by 1 or 2%.", "A calculated cell leaves out zero-point and thermal expansion, unless its method names them.", "The starting structure is a measured one from the Crystallography Open Database, with 18 atoms in the primitive cell.", "A method without structure_from relaxed the crystal itself. Its time sums all of its runs on this crystal, with any search of magnetic orders. A method with structure_from starts from that ground state, whose runs its time leaves out, and so does one with relaxed_again_from, which then relaxes the crystal by its own method. Runs on elements and free atoms, which many crystals share, are mostly left out too. Machines differ, so like runs' times can differ severalfold. K-points are counted before symmetry."], "measured": [{"quantity": "volume", "value": 35.5, "conditions": "at 153 K", "source": "Yin et al., Inorganic Chemistry, 2012; COD 4330894"}, {"quantity": "a", "value": 4.514, "conditions": "at 153 K", "source": "Yin et al., Inorganic Chemistry, 2012; COD 4330894"}, {"quantity": "b", "value": 20.087, "conditions": "at 153 K", "source": "Yin et al., Inorganic Chemistry, 2012; COD 4330894"}, {"quantity": "c", "value": 14.093, "conditions": "at 153 K", "source": "Yin et al., Inorganic Chemistry, 2012; COD 4330894"}], "calculated": {"the local density approximation": [{"method": "LDA", "program": "our DFT code", "values": {"volume": 33.74, "a": 4.465, "b": 19.747, "c": 13.778}, "minus_measured": {"volume": -1.76, "a": -0.049, "b": -0.34, "c": -0.315}, "volume_above_measured_percent": -4.9, "vCPU_hours": 0.47, "longest_run": "Our DFT code, LDA single point (18 atoms, 20 k-points, spin-polarised): 54 s on 4 vCPUs (AMD EPYC)"}], "GGAs": [{"method": "BLYP", "program": "our DFT code", "values": {"volume": 40.46, "a": 4.664, "b": 21.176, "c": 14.75}, "minus_measured": {"volume": 4.96, "a": 0.15, "b": 1.089, "c": 0.657}, "volume_above_measured_percent": 14.0, "vCPU_hours": 1.1, "longest_run": "Our DFT code, BLYP single point with band energies (18 atoms, 40 k-points, bands at 66 k-points): 2.5 min on 16 vCPUs (Intel Xeon)"}, {"method": "PBE", "program": "VASP 6.6.1", "values": {"volume": 37.33, "a": 4.575, "b": 20.555, "c": 14.291}, "minus_measured": {"volume": 1.83, "a": 0.061, "b": 0.468, "c": 0.198}, "volume_above_measured_percent": 5.2}, {"method": "PBE", "program": "our DFT code", "values": {"volume": 37.32, "a": 4.576, "b": 20.556, "c": 14.282}, "minus_measured": {"volume": 1.82, "a": 0.062, "b": 0.469, "c": 0.189}, "volume_above_measured_percent": 5.1, "vCPU_hours": 0.67, "longest_run": "Our DFT code, PBE single point (18 atoms, 20 k-points, spin-polarised): 58 s on 4 vCPUs (AMD EPYC)"}, {"method": "PBEsol", "program": "our DFT code", "values": {"volume": 34.92, "a": 4.508, "b": 20.003, "c": 13.943}, "minus_measured": {"volume": -0.58, "a": -0.006, "b": -0.084, "c": -0.15}, "volume_above_measured_percent": -1.6, "vCPU_hours": 0.54, "longest_run": "Our DFT code, PBEsol single point (18 atoms, 20 k-points, spin-polarised): 61 s on 4 vCPUs (AMD EPYC)"}, {"method": "PBEsol", "program": "VASP 6.6.1", "values": {"volume": 34.95, "a": 4.515, "b": 20.017, "c": 13.921}, "minus_measured": {"volume": -0.55, "a": 0.001, "b": -0.07, "c": -0.172}, "volume_above_measured_percent": -1.5}, {"method": "revPBE", "program": "our DFT code", "values": {"volume": 38.82, "a": 4.615, "b": 20.913, "c": 14.479}, "minus_measured": {"volume": 3.32, "a": 0.101, "b": 0.826, "c": 0.386}, "volume_above_measured_percent": 9.4, "vCPU_hours": 0.68, "longest_run": "Our DFT code, revPBE single point (18 atoms, 20 k-points, spin-polarised): 56 s on 4 vCPUs (AMD EPYC)"}, {"method": "RPBE", "program": "our DFT code", "values": {"volume": 39.4, "a": 4.63, "b": 21.047, "c": 14.555}, "minus_measured": {"volume": 3.9, "a": 0.116, "b": 0.96, "c": 0.462}, "volume_above_measured_percent": 11.0, "vCPU_hours": 0.63, "longest_run": "Our DFT code, RPBE single point (18 atoms, 20 k-points, spin-polarised): 54 s on 4 vCPUs (AMD EPYC)"}], "GGAs with dispersion forces": [{"method": "BEEF-vdW", "program": "VASP 6.6.1", "values": {"volume": 38.23, "a": 4.606, "b": 20.68, "c": 14.449}, "minus_measured": {"volume": 2.73, "a": 0.092, "b": 0.593, "c": 0.356}, "volume_above_measured_percent": 7.7}, {"method": "optB86b-vdW", "program": "VASP 6.6.1", "values": {"volume": 35.81, "a": 4.541, "b": 20.144, "c": 14.095}, "minus_measured": {"volume": 0.31, "a": 0.027, "b": 0.057, "c": 0.002}, "volume_above_measured_percent": 0.9}, {"method": "PBE+D3", "program": "our DFT code", "values": {"volume": 35.25, "a": 4.52, "b": 20.011, "c": 14.029}, "minus_measured": {"volume": -0.25, "a": 0.006, "b": -0.076, "c": -0.064}, "volume_above_measured_percent": -0.7, "vCPU_hours": 0.69, "longest_run": "Our DFT code, PBE+D3 single point (18 atoms, 20 k-points, spin-polarised): 57 s on 4 vCPUs (AMD EPYC)"}, {"method": "rev-vdW-DF2", "program": "VASP 6.6.1", "values": {"volume": 35.96, "a": 4.546, "b": 20.179, "c": 14.113}, "minus_measured": {"volume": 0.46, "a": 0.032, "b": 0.092, "c": 0.02}, "volume_above_measured_percent": 1.3}, {"method": "revPBE+D3", "program": "our DFT code", "values": {"volume": 34.83, "a": 4.505, "b": 19.883, "c": 13.998}, "minus_measured": {"volume": -0.67, "a": -0.009, "b": -0.204, "c": -0.095}, "volume_above_measured_percent": -1.9, "vCPU_hours": 0.56, "longest_run": "Our DFT code, revPBE+D3 single point (18 atoms, 20 k-points, spin-polarised): 60 s on 4 vCPUs (AMD EPYC)"}, {"method": "rVV10", "program": "VASP 6.6.1", "values": {"volume": 37.37, "a": 4.597, "b": 20.428, "c": 14.324}, "minus_measured": {"volume": 1.87, "a": 0.083, "b": 0.341, "c": 0.231}, "volume_above_measured_percent": 5.3}, {"method": "vdW-DF-cx", "program": "VASP 6.6.1", "values": {"volume": 35.15, "a": 4.522, "b": 19.973, "c": 14.01}, "minus_measured": {"volume": -0.35, "a": 0.008, "b": -0.114, "c": -0.083}, "volume_above_measured_percent": -1.0}, {"method": "vdW-DF2", "program": "VASP 6.6.1", "values": {"volume": 40.39, "a": 4.688, "b": 21.031, "c": 14.749}, "minus_measured": {"volume": 4.89, "a": 0.174, "b": 0.944, "c": 0.656}, "volume_above_measured_percent": 13.8}, {"method": "vdW-DF3-opt2", "program": "VASP 6.6.1", "values": {"volume": 35.69, "a": 4.542, "b": 20.105, "c": 14.069}, "minus_measured": {"volume": 0.19, "a": 0.028, "b": 0.018, "c": -0.024}, "volume_above_measured_percent": 0.5}], "meta-GGAs": [{"method": "LAK", "program": "VASP 6.6.1", "values": {"volume": 39.26, "a": 4.634, "b": 20.903, "c": 14.591}, "minus_measured": {"volume": 3.76, "a": 0.12, "b": 0.816, "c": 0.498}, "volume_above_measured_percent": 10.6}, {"method": "MS2", "program": "VASP 6.6.1", "values": {"volume": 36.38, "a": 4.554, "b": 20.342, "c": 14.138}, "minus_measured": {"volume": 0.88, "a": 0.04, "b": 0.255, "c": 0.045}, "volume_above_measured_percent": 2.5}, {"method": "revTPSS", "program": "VASP 6.6.1", "values": {"volume": 36.24, "a": 4.558, "b": 20.28, "c": 14.113}, "minus_measured": {"volume": 0.74, "a": 0.044, "b": 0.193, "c": 0.02}, "volume_above_measured_percent": 2.1}, {"method": "r²SCAN", "program": "our DFT code", "values": {"volume": 37.19, "a": 4.565, "b": 20.475, "c": 14.324}, "minus_measured": {"volume": 1.69, "a": 0.051, "b": 0.388, "c": 0.231}, "volume_above_measured_percent": 4.8, "vCPU_hours": 0.7, "longest_run": "Our DFT code, r²SCAN relaxation (18 atoms, 20 k-points, 8 steps): 61 s on 16 vCPUs (Intel Xeon)"}, {"method": "r²SCAN", "program": "VASP 6.6.1", "values": {"volume": 37.22, "a": 4.568, "b": 20.48, "c": 14.323}, "minus_measured": {"volume": 1.72, "a": 0.054, "b": 0.393, "c": 0.23}, "volume_above_measured_percent": 4.9}, {"method": "r²SCAN", "program": "ABINIT 10.8.3", "values": {"volume": 37.38, "a": 4.573, "b": 20.532, "c": 14.333}, "minus_measured": {"volume": 1.88, "a": 0.059, "b": 0.445, "c": 0.24}, "volume_above_measured_percent": 5.3}, {"method": "r²SCAN+D3", "program": "our DFT code", "values": {"volume": 36.29, "a": 4.543, "b": 20.249, "c": 14.205}, "minus_measured": {"volume": 0.79, "a": 0.029, "b": 0.162, "c": 0.112}, "volume_above_measured_percent": 2.2, "vCPU_hours": 0.46, "longest_run": "Our DFT code, r²SCAN+D3 single point (18 atoms, 20 k-points, spin-polarised): 70 s on 4 vCPUs (AMD EPYC)"}, {"method": "r²SCAN+D4", "program": "our DFT code", "values": {"volume": 36.61, "a": 4.552, "b": 20.326, "c": 14.245}, "minus_measured": {"volume": 1.11, "a": 0.038, "b": 0.239, "c": 0.152}, "volume_above_measured_percent": 3.1, "vCPU_hours": 0.53, "longest_run": "Our DFT code, r²SCAN+D4 single point (18 atoms, 20 k-points, spin-polarised): 67 s on 4 vCPUs (AMD EPYC)"}, {"method": "r²SCAN+rVV10", "program": "our DFT code", "values": {"volume": 36.23, "a": 4.545, "b": 20.228, "c": 14.189}, "minus_measured": {"volume": 0.73, "a": 0.031, "b": 0.141, "c": 0.096}, "volume_above_measured_percent": 2.1, "vCPU_hours": 0.5, "longest_run": "Our DFT code, r²SCAN+rVV10 relaxation (18 atoms, 81 k-points, 4 steps): 2.9 min on 4 vCPUs (Intel Xeon Platinum 8488C)"}, {"method": "SCAN", "program": "VASP 6.6.1", "values": {"volume": 36.98, "a": 4.562, "b": 20.446, "c": 14.27}, "minus_measured": {"volume": 1.48, "a": 0.048, "b": 0.359, "c": 0.177}, "volume_above_measured_percent": 4.2}], "hybrid functionals": [{"method": "B3LYP", "program": "our DFT code", "values": {"volume": 39.51, "a": 4.623, "b": 20.949, "c": 14.685}, "minus_measured": {"volume": 4.01, "a": 0.109, "b": 0.862, "c": 0.592}, "volume_above_measured_percent": 11.3, "vCPU_hours": 1.7, "longest_run": "Our DFT code, B3LYP relaxation (18 atoms, 10 k-points, 8 steps): 63 s on 32 vCPUs (AMD EPYC)"}, {"method": "HSE06", "program": "our DFT code", "values": {"volume": 36.93, "a": 4.553, "b": 20.431, "c": 14.294}, "minus_measured": {"volume": 1.43, "a": 0.039, "b": 0.344, "c": 0.201}, "volume_above_measured_percent": 4.0, "vCPU_hours": 1.7, "longest_run": "Our DFT code, HSE06 relaxation (18 atoms, 10 k-points, 6 steps): 66 s on 32 vCPUs (AMD EPYC)"}, {"method": "HSE06", "program": "VASP 6.6.1", "values": {"volume": 36.84, "a": 4.542, "b": 20.396, "c": 14.315}, "minus_measured": {"volume": 1.34, "a": 0.028, "b": 0.309, "c": 0.222}, "volume_above_measured_percent": 3.8}, {"method": "HSE06+D3", "program": "our DFT code", "values": {"volume": 34.18, "a": 4.477, "b": 19.737, "c": 13.927}, "minus_measured": {"volume": -1.32, "a": -0.037, "b": -0.35, "c": -0.166}, "volume_above_measured_percent": -3.7, "vCPU_hours": 1.5, "longest_run": "Our DFT code, r²SCAN+rVV10 relaxation (18 atoms, 81 k-points, 4 steps): 2.9 min on 4 vCPUs (Intel Xeon Platinum 8488C)"}, {"method": "HSEsol", "program": "our DFT code", "values": {"volume": 35.33, "a": 4.507, "b": 20.065, "c": 14.066}, "minus_measured": {"volume": -0.17, "a": -0.007, "b": -0.022, "c": -0.027}, "volume_above_measured_percent": -0.5, "vCPU_hours": 5.9, "longest_run": "Our DFT code, HSEsol relaxation (18 atoms, 10 k-points, 7 steps): 6.8 min on 32 vCPUs (AMD EPYC)"}, {"method": "PBE0", "program": "our DFT code", "values": {"volume": 36.91, "a": 4.55, "b": 20.423, "c": 14.296}, "minus_measured": {"volume": 1.41, "a": 0.036, "b": 0.336, "c": 0.203}, "volume_above_measured_percent": 4.0, "vCPU_hours": 1.9, "longest_run": "Our DFT code, PBE0 relaxation (18 atoms, 10 k-points, 5 steps): 80 s on 32 vCPUs (AMD EPYC)"}, {"method": "r²SCAN0", "program": "our DFT code", "values": {"volume": 36.96, "a": 4.551, "b": 20.42, "c": 14.319}, "minus_measured": {"volume": 1.46, "a": 0.037, "b": 0.333, "c": 0.226}, "volume_above_measured_percent": 4.1, "vCPU_hours": 1.6, "longest_run": "Our DFT code, r²SCAN relaxation (18 atoms, 20 k-points, 8 steps): 61 s on 16 vCPUs (Intel Xeon)"}, {"method": "r²SCANh", "program": "our DFT code", "values": {"volume": 37.13, "a": 4.56, "b": 20.437, "c": 14.343}, "minus_measured": {"volume": 1.63, "a": 0.046, "b": 0.35, "c": 0.25}, "volume_above_measured_percent": 4.6, "vCPU_hours": 1.3, "longest_run": "Our DFT code, r²SCAN relaxation (18 atoms, 20 k-points, 8 steps): 61 s on 16 vCPUs (Intel Xeon)"}]}, "without_a_value": [{"methods": ["AM05 in VASP"], "why": "Our set-up doesn't run it."}, {"methods": ["optB88-vdW in VASP"], "why": "Our set-up doesn't run it."}, {"methods": ["r²SCAN-L in VASP"], "why": "Our set-up doesn't run it."}, {"methods": ["OFR2 in VASP"], "why": "Our set-up doesn't run it."}]}